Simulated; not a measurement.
{"formula": "CuHg(SeO3)2", "space_group": "P2_1/c", "property": "cell", "units": {"volume": "Å³ per atom", "a": "Å", "b": "Å", "c": "Å", "β": "degrees"}, "notes": ["The measured volume is a single paper's, mostly at room temperature, and other papers' can differ from it by 1 or 2%.", "A calculated cell leaves out zero-point and thermal expansion, unless its method names them.", "The starting structure is a measured one from the Crystallography Open Database, with 40 atoms in the primitive cell.", "The ground states with a U are in r²SCAN+U (U = 3 eV on Cu).", "Each ground state has the lowest of a few collinear magnetic orders, which needn't be the real crystal's.", "The measured cell has been carried to the calculated one's setting, which needn't be its paper's.", "A method without structure_from relaxed the crystal itself. Its time sums all of its runs on this crystal, with any search of magnetic orders. A method with structure_from starts from that ground state, whose runs its time leaves out, and so does one with relaxed_again_from, which then relaxes the crystal by its own method. Runs on elements and free atoms, which many crystals share, are mostly left out too. Machines differ, so like runs' times can differ severalfold. K-points are counted before symmetry."], "caution": "Some of these results are doubtful; see the notes after them.", "measured": [{"quantity": "volume", "value": 14.51, "conditions": "at an unlisted temperature", "source": "Cao et al., Dalton Transactions, 2015; COD 7035128"}, {"quantity": "a", "value": 7.583, "conditions": "at an unlisted temperature", "source": "Cao et al., Dalton Transactions, 2015; COD 7035128"}, {"quantity": "b", "value": 10.367, "conditions": "at an unlisted temperature", "source": "Cao et al., Dalton Transactions, 2015; COD 7035128"}, {"quantity": "c", "value": 7.413, "conditions": "at an unlisted temperature", "source": "Cao et al., Dalton Transactions, 2015; COD 7035128"}, {"quantity": "β", "value": 95.01, "conditions": "at an unlisted temperature", "source": "Cao et al., Dalton Transactions, 2015; COD 7035128"}], "calculated": {"the local density approximation": [{"method": "LDA", "program": "our DFT code", "values": {"volume": 13.73, "a": 7.48, "b": 10.189, "c": 7.225, "β": 94.17}, "minus_measured": {"volume": -0.78, "a": -0.103, "b": -0.178, "c": -0.188, "β": -0.84}, "volume_above_measured_percent": -5.4, "magnetic_order": "antiferromagnetic", "vCPU_hours": 4.4, "longest_run": "Our DFT code, LDA single point with band energies (80 atoms, 42 k-points, bands at 29 k-points, spin-polarised): 3.1 min on 16 vCPUs (Intel Xeon)"}], "GGAs": [{"method": "AM05", "program": "VASP 6.6.1", "caution": "Some of these results are doubtful; see the notes after them.", "values": {"volume": 18.68, "a": 7.613, "b": 12.679, "c": 7.866, "β": 100.24}, "minus_measured": {"volume": 4.17, "a": 0.03, "b": 2.312, "c": 0.453, "β": 5.23}, "volume_above_measured_percent": 28.7, "magnetic_order": "antiferromagnetic, undecided"}, {"method": "BLYP", "program": "our DFT code", "caution": "Some of these results are doubtful; see the notes after them.", "values": {"volume": 44.38}, "minus_measured": {"volume": 29.87}, "volume_above_measured_percent": 205.8, "magnetic_order": "antiferromagnetic", "vCPU_hours": 25, "longest_run": "Our DFT code, BLYP relaxation (80 atoms, 12 k-points, spin-polarised, 27 steps): 19 min on 16 vCPUs (Intel Xeon)"}, {"method": "PBE", "program": "VASP 6.6.1", "caution": "Some of these results are doubtful; see the notes after them.", "values": {"volume": 17.92, "a": 7.533, "b": 11.966, "c": 8.042, "β": 98.61}, "minus_measured": {"volume": 3.41, "a": -0.05, "b": 1.599, "c": 0.629, "β": 3.6}, "volume_above_measured_percent": 23.5, "magnetic_order": "antiferromagnetic"}, {"method": "PBE", "program": "our DFT code", "caution": "Some of these results are doubtful; see the notes after them.", "values": {"volume": 17.82, "a": 7.52, "b": 11.925, "c": 8.041, "β": 98.62}, "minus_measured": {"volume": 3.31, "a": -0.063, "b": 1.558, "c": 0.628, "β": 3.61}, "volume_above_measured_percent": 22.8, "magnetic_order": "antiferromagnetic", "vCPU_hours": 7.2, "longest_run": "Our DFT code, PBE relaxation (80 atoms, 16 k-points, spin-polarised, 15 steps): 3.2 min on 16 vCPUs (AMD EPYC)"}, {"method": "PBEsol", "program": "our DFT code", "values": {"volume": 14.69, "a": 7.543, "b": 10.582, "c": 7.385, "β": 94.5}, "minus_measured": {"volume": 0.18, "a": -0.04, "b": 0.215, "c": -0.028, "β": -0.51}, "volume_above_measured_percent": 1.2, "magnetic_order": "antiferromagnetic", "vCPU_hours": 5.0, "longest_run": "Our DFT code, PBEsol single point with band energies (80 atoms, 36 k-points, bands at 74 k-points, spin-polarised): 5.9 min on 16 vCPUs (Intel Xeon)"}, {"method": "PBEsol", "program": "VASP 6.6.1", "values": {"volume": 14.7, "a": 7.563, "b": 10.557, "c": 7.389, "β": 94.47}, "minus_measured": {"volume": 0.19, "a": -0.02, "b": 0.19, "c": -0.024, "β": -0.54}, "volume_above_measured_percent": 1.3, "magnetic_order": "antiferromagnetic"}, {"method": "revPBE", "program": "our DFT code", "caution": "Some of these results are doubtful; see the notes after them.", "values": {"volume": 24.07}, "minus_measured": {"volume": 9.56}, "volume_above_measured_percent": 65.9, "magnetic_order": "antiferromagnetic", "vCPU_hours": 8.5, "longest_run": "Our DFT code, revPBE relaxation (40 atoms, 36 k-points, spin-polarised, 17 steps): 5.7 min on 16 vCPUs (Intel Xeon)"}, {"method": "RPBE", "program": "our DFT code", "caution": "Some of these results are doubtful; see the notes after them.", "values": {"volume": 23.12}, "minus_measured": {"volume": 8.61}, "volume_above_measured_percent": 59.3, "magnetic_order": "antiferromagnetic", "vCPU_hours": 5.9, "longest_run": "Our DFT code, RPBE single point with band energies (40 atoms, 48 k-points, bands at 25 k-points, spin-polarised): 3.0 min on 16 vCPUs (Intel Xeon)"}], "GGAs with dispersion forces": [{"method": "BEEF-vdW", "program": "VASP 6.6.1", "values": {"volume": 16.39, "a": 7.708, "b": 11.163, "c": 7.649, "β": 94.97}, "minus_measured": {"volume": 1.88, "a": 0.125, "b": 0.796, "c": 0.236, "β": -0.04}, "volume_above_measured_percent": 12.9, "magnetic_order": "antiferromagnetic"}, {"method": "optB86b-vdW", "program": "VASP 6.6.1", "values": {"volume": 14.71, "a": 7.634, "b": 10.448, "c": 7.395, "β": 94.2}, "minus_measured": {"volume": 0.2, "a": 0.051, "b": 0.081, "c": -0.018, "β": -0.81}, "volume_above_measured_percent": 1.3, "magnetic_order": "antiferromagnetic"}, {"method": "optB88-vdW", "program": "VASP 6.6.1", "values": {"volume": 14.92, "a": 7.681, "b": 10.467, "c": 7.441, "β": 94.22}, "minus_measured": {"volume": 0.41, "a": 0.098, "b": 0.1, "c": 0.028, "β": -0.79}, "volume_above_measured_percent": 2.8, "magnetic_order": "antiferromagnetic"}, {"method": "PBE+D3", "program": "our DFT code", "values": {"volume": 14.92, "a": 7.634, "b": 10.541, "c": 7.442, "β": 94.54}, "minus_measured": {"volume": 0.41, "a": 0.051, "b": 0.174, "c": 0.029, "β": -0.47}, "volume_above_measured_percent": 2.8, "magnetic_order": "antiferromagnetic", "vCPU_hours": 4.1, "longest_run": "Our DFT code, PBE+D3 single point with band energies (80 atoms, 36 k-points, bands at 89 k-points, spin-polarised): 3.2 min on 16 vCPUs (AMD EPYC)"}, {"method": "rev-vdW-DF2", "program": "VASP 6.6.1", "values": {"volume": 14.83, "a": 7.646, "b": 10.49, "c": 7.417, "β": 94.33}, "minus_measured": {"volume": 0.32, "a": 0.063, "b": 0.123, "c": 0.004, "β": -0.68}, "volume_above_measured_percent": 2.2, "magnetic_order": "antiferromagnetic"}, {"method": "revPBE+D3", "program": "our DFT code", "values": {"volume": 14.84, "a": 7.644, "b": 10.473, "c": 7.44, "β": 94.55}, "minus_measured": {"volume": 0.33, "a": 0.061, "b": 0.106, "c": 0.027, "β": -0.46}, "volume_above_measured_percent": 2.3, "magnetic_order": "antiferromagnetic", "vCPU_hours": 4.4, "longest_run": "Our DFT code, revPBE+D3 single point with band energies (80 atoms, 36 k-points, bands at 89 k-points, spin-polarised): 3.2 min on 16 vCPUs (AMD EPYC)"}, {"method": "rVV10", "program": "VASP 6.6.1", "values": {"volume": 15.11, "a": 7.744, "b": 10.482, "c": 7.465, "β": 94}, "minus_measured": {"volume": 0.6, "a": 0.161, "b": 0.115, "c": 0.052, "β": -1.01}, "volume_above_measured_percent": 4.1, "magnetic_order": "antiferromagnetic"}, {"method": "vdW-DF-cx", "program": "VASP 6.6.1", "values": {"volume": 14.56, "a": 7.599, "b": 10.443, "c": 7.358, "β": 94.2}, "minus_measured": {"volume": 0.05, "a": 0.016, "b": 0.076, "c": -0.055, "β": -0.81}, "volume_above_measured_percent": 0.3, "magnetic_order": "antiferromagnetic"}, {"method": "vdW-DF2", "program": "VASP 6.6.1", "values": {"volume": 16.32, "a": 7.888, "b": 10.819, "c": 7.672, "β": 94.25}, "minus_measured": {"volume": 1.81, "a": 0.305, "b": 0.452, "c": 0.259, "β": -0.76}, "volume_above_measured_percent": 12.5, "magnetic_order": "antiferromagnetic"}, {"method": "vdW-DF3-opt2", "program": "VASP 6.6.1", "values": {"volume": 14.68, "a": 7.632, "b": 10.438, "c": 7.39, "β": 94.32}, "minus_measured": {"volume": 0.17, "a": 0.049, "b": 0.071, "c": -0.023, "β": -0.69}, "volume_above_measured_percent": 1.1, "magnetic_order": "antiferromagnetic"}], "meta-GGAs": [{"method": "LAK", "program": "VASP 6.6.1", "values": {"volume": 15.28, "a": 7.671, "b": 10.529, "c": 7.595, "β": 94.7}, "minus_measured": {"volume": 0.77, "a": 0.088, "b": 0.162, "c": 0.182, "β": -0.31}, "volume_above_measured_percent": 5.3, "magnetic_order": "antiferromagnetic, undecided"}, {"method": "MS2", "program": "VASP 6.6.1", "values": {"volume": 14.94, "a": 7.567, "b": 10.615, "c": 7.463, "β": 94.68}, "minus_measured": {"volume": 0.43, "a": -0.016, "b": 0.248, "c": 0.05, "β": -0.33}, "volume_above_measured_percent": 2.9, "magnetic_order": "antiferromagnetic"}, {"method": "revTPSS", "program": "VASP 6.6.1", "values": {"volume": 15.05, "a": 7.592, "b": 10.695, "c": 7.439, "β": 94.58}, "minus_measured": {"volume": 0.54, "a": 0.009, "b": 0.328, "c": 0.026, "β": -0.43}, "volume_above_measured_percent": 3.7, "magnetic_order": "antiferromagnetic"}, {"method": "r²SCAN", "program": "our DFT code", "values": {"volume": 14.83, "a": 7.568, "b": 10.494, "c": 7.494, "β": 94.72}, "minus_measured": {"volume": 0.32, "a": -0.015, "b": 0.127, "c": 0.081, "β": -0.29}, "volume_above_measured_percent": 2.2, "magnetic_order": "antiferromagnetic", "vCPU_hours": 4.9, "longest_run": "Our DFT code, r²SCAN single point with band energies (80 atoms, 36 k-points, bands at 34 k-points, spin-polarised): 2.5 min on 16 vCPUs (AMD EPYC)"}, {"method": "r²SCAN", "program": "VASP 6.6.1", "values": {"volume": 14.82, "a": 7.562, "b": 10.492, "c": 7.495, "β": 94.67}, "minus_measured": {"volume": 0.31, "a": -0.021, "b": 0.125, "c": 0.082, "β": -0.34}, "volume_above_measured_percent": 2.1, "magnetic_order": "antiferromagnetic"}, {"method": "r²SCAN+D3", "program": "our DFT code", "values": {"volume": 14.44, "a": 7.547, "b": 10.326, "c": 7.432, "β": 94.46}, "minus_measured": {"volume": -0.07, "a": -0.036, "b": -0.041, "c": 0.019, "β": -0.55}, "volume_above_measured_percent": -0.5, "magnetic_order": "antiferromagnetic", "vCPU_hours": 4.4, "longest_run": "Our DFT code, r²SCAN+D3 single point with band energies (80 atoms, 36 k-points, bands at 34 k-points, spin-polarised): 2.9 min on 16 vCPUs (Intel Xeon)"}, {"method": "r²SCAN+D4", "program": "our DFT code", "values": {"volume": 14.48, "a": 7.544, "b": 10.352, "c": 7.44, "β": 94.5}, "minus_measured": {"volume": -0.03, "a": -0.039, "b": -0.015, "c": 0.027, "β": -0.51}, "volume_above_measured_percent": -0.2, "magnetic_order": "antiferromagnetic", "vCPU_hours": 4.1, "longest_run": "Our DFT code, r²SCAN+D4 single point with band energies (80 atoms, 36 k-points, bands at 34 k-points, spin-polarised): 3.2 min on 16 vCPUs (Intel Xeon)"}, {"method": "r²SCAN+rVV10", "program": "our DFT code", "values": {"volume": 14.32, "a": 7.541, "b": 10.281, "c": 7.411, "β": 94.38}, "minus_measured": {"volume": -0.19, "a": -0.042, "b": -0.086, "c": -0.002, "β": -0.63}, "volume_above_measured_percent": -1.3, "magnetic_order": "antiferromagnetic", "vCPU_hours": 4.3, "longest_run": "Our DFT code, r²SCAN+rVV10 single point with band energies (80 atoms, 36 k-points, bands at 20 k-points, spin-polarised): 4.0 min on 16 vCPUs (Intel Xeon)"}, {"method": "SCAN", "program": "VASP 6.6.1", "values": {"volume": 14.7, "a": 7.557, "b": 10.443, "c": 7.478, "β": 94.68}, "minus_measured": {"volume": 0.19, "a": -0.026, "b": 0.076, "c": 0.065, "β": -0.33}, "volume_above_measured_percent": 1.3, "magnetic_order": "ferromagnetic, undecided"}], "functionals with a Hubbard U": [{"method": "r²SCAN+U", "program": "our DFT code", "values": {"volume": 14.81, "a": 7.588, "b": 10.456, "c": 7.494, "β": 94.76}, "minus_measured": {"volume": 0.3, "a": 0.005, "b": 0.089, "c": 0.081, "β": -0.25}, "volume_above_measured_percent": 2.1, "magnetic_order": "antiferromagnetic", "vCPU_hours": 13, "longest_run": "Our DFT code, r²SCAN+U search for the lowest filling of the orbitals (40 atoms, 4 k-points, spin-polarised, light settings): 11 min on 4 vCPUs (Intel Xeon)"}], "hybrid functionals": [{"method": "B3LYP", "program": "our DFT code", "caution": "Some of these results are doubtful; see the notes after them.", "values": {"volume": 17.9, "a": 7.52, "b": 11.878, "c": 8.098, "β": 98.23}, "minus_measured": {"volume": 3.39, "a": -0.063, "b": 1.511, "c": 0.685, "β": 3.22}, "volume_above_measured_percent": 23.3, "magnetic_order": "antiferromagnetic, undecided", "vCPU_hours": 27, "longest_run": "Our DFT code, B3LYP single point (80 atoms, 2 k-points, spin-polarised): 17 min on 32 vCPUs (Intel Xeon)"}, {"method": "HSE06", "program": "our DFT code", "values": {"volume": 15.51, "a": 7.545, "b": 10.84, "c": 7.625, "β": 95.74}, "minus_measured": {"volume": 1.0, "a": -0.038, "b": 0.473, "c": 0.212, "β": 0.73}, "volume_above_measured_percent": 6.9, "magnetic_order": "antiferromagnetic", "vCPU_hours": 15, "longest_run": "Our DFT code, HSE06 single point (80 atoms, 2 k-points, spin-polarised): 8.0 min on 32 vCPUs (AMD EPYC)"}, {"method": "HSE06+D3", "program": "our DFT code", "values": {"volume": 14.32, "a": 7.534, "b": 10.302, "c": 7.408, "β": 94.95}, "minus_measured": {"volume": -0.19, "a": -0.049, "b": -0.065, "c": -0.005, "β": -0.06}, "volume_above_measured_percent": -1.3, "magnetic_order": "antiferromagnetic, undecided", "vCPU_hours": 18, "longest_run": "Our DFT code, HSE06 single point with band energies (80 atoms, 4 k-points, bands at 2 k-points, spin-polarised): 7.7 min on 32 vCPUs (Intel Xeon)"}, {"method": "HSEsol", "program": "our DFT code", "values": {"volume": 14.44, "a": 7.498, "b": 10.44, "c": 7.404, "β": 95}, "minus_measured": {"volume": -0.07, "a": -0.085, "b": 0.073, "c": -0.009, "β": -0.01}, "volume_above_measured_percent": -0.5, "magnetic_order": "antiferromagnetic, undecided", "vCPU_hours": 94, "longest_run": "Our DFT code, HSEsol single point with band energies (80 atoms, 4 k-points, bands at 1 k-point, spin-polarised): 67 min on 32 vCPUs (AMD EPYC)"}, {"method": "PBE0", "program": "our DFT code", "values": {"volume": 15.33, "a": 7.566, "b": 10.758, "c": 7.567, "β": 95.41}, "minus_measured": {"volume": 0.82, "a": -0.017, "b": 0.391, "c": 0.154, "β": 0.4}, "volume_above_measured_percent": 5.6, "magnetic_order": "antiferromagnetic, undecided", "vCPU_hours": 19, "longest_run": "Our DFT code, PBE0 single point (80 atoms, 2 k-points, spin-polarised): 12 min on 32 vCPUs (AMD EPYC)"}, {"method": "r²SCAN0", "program": "our DFT code", "values": {"volume": 14.58, "a": 7.539, "b": 10.385, "c": 7.479, "β": 95.1}, "minus_measured": {"volume": 0.07, "a": -0.044, "b": 0.018, "c": 0.066, "β": 0.09}, "volume_above_measured_percent": 0.5, "magnetic_order": "antiferromagnetic, undecided", "vCPU_hours": 25, "longest_run": "Our DFT code, r²SCAN0 single point (40 atoms, 4 k-points, spin-polarised): 15 min on 16 vCPUs (Intel Xeon)"}, {"method": "r²SCANh", "program": "our DFT code", "values": {"volume": 14.73, "a": 7.551, "b": 10.46, "c": 7.487, "β": 94.88}, "minus_measured": {"volume": 0.22, "a": -0.032, "b": 0.093, "c": 0.074, "β": -0.13}, "volume_above_measured_percent": 1.5, "magnetic_order": "antiferromagnetic", "vCPU_hours": 15, "longest_run": "Our DFT code, r²SCANh single point (80 atoms, 2 k-points, spin-polarised): 7.9 min on 32 vCPUs (AMD EPYC)"}]}, "without_a_value": [{"methods": ["r²SCAN in ABINIT"]}, {"methods": ["r²SCAN-L in VASP"], "why": "Our set-up doesn't run it."}, {"methods": ["OFR2 in VASP"], "why": "Our set-up doesn't run it."}], "notes_on_the_results": {"notes_on_several_methods": [{"methods": ["AM05", "BLYP", "PBE", "revPBE", "RPBE", "B3LYP"], "note": "Its relaxation moved far from the starting structure, so its bonding may differ from the real crystal's."}]}}